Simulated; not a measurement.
{"formula": "La4FeSb2S10", "space_group": "Pbcm", "property": "cell", "units": {"volume": "Å³ per atom", "a": "Å", "b": "Å", "c": "Å"}, "notes": ["The measured volume is a single paper's, mostly at room temperature, and other papers' can differ from it by 1 or 2%.", "A calculated cell leaves out zero-point and thermal expansion, unless its method names them.", "The starting structure is a measured one from the Crystallography Open Database, with 68 atoms in the primitive cell.", "The ground states with a U are in PBE+U (U = 3.5 eV on Fe).", "Each ground state has the lowest of a few collinear magnetic orders, which needn't be the real crystal's.", "A method without structure_from relaxed the crystal itself. Its time sums all of its runs on this crystal, with any search of magnetic orders. A method with structure_from starts from that ground state, whose runs its time leaves out, and so does one with relaxed_again_from, which then relaxes the crystal by its own method. Runs on elements and free atoms, which many crystals share, are mostly left out too. Machines differ, so like runs' times can differ severalfold. K-points are counted before symmetry."], "notes_on_several_methods": [{"methods": ["LDA", "BLYP", "PBE", "PBEsol", "revPBE", "RPBE", "PBE+D3"], "note": "The ground state's runs didn't search the filling of the open d or f shell, so a state of lower energy, perhaps with a gap, may have been missed."}], "measured": [{"quantity": "volume", "value": 22.43, "conditions": "at an unlisted temperature", "source": "Zhao et al., Inorganic Chemistry, 2009; COD 4303798"}, {"quantity": "a", "value": 15.066, "conditions": "at an unlisted temperature", "source": "Zhao et al., Inorganic Chemistry, 2009; COD 4303798"}, {"quantity": "b", "value": 7.59, "conditions": "at an unlisted temperature", "source": "Zhao et al., Inorganic Chemistry, 2009; COD 4303798"}, {"quantity": "c", "value": 13.341, "conditions": "at an unlisted temperature", "source": "Zhao et al., Inorganic Chemistry, 2009; COD 4303798"}], "calculated": {"the local density approximation": [{"method": "LDA", "program": "our DFT code", "values": {"volume": 20.86, "a": 14.798, "b": 7.439, "c": 12.886}, "minus_measured": {"volume": -1.57, "a": -0.268, "b": -0.151, "c": -0.455}, "volume_above_measured_percent": -7.0, "magnetic_order": "antiferromagnetic, undecided", "vCPU_hours": 14, "longest_run": "Our DFT code, LDA single point with band energies (136 atoms, 36 k-points, bands at 39 k-points, spin-polarised): 10 min on 16 vCPUs (AMD EPYC)"}], "GGAs": [{"method": "BLYP", "program": "our DFT code", "values": {"volume": 24.48, "a": 15.559, "b": 7.913, "c": 13.52}, "minus_measured": {"volume": 2.05, "a": 0.493, "b": 0.323, "c": 0.179}, "volume_above_measured_percent": 9.1, "magnetic_order": "ferromagnetic, undecided", "vCPU_hours": 20, "longest_run": "Our DFT code, BLYP single point with band energies (68 atoms, 60 k-points, bands at 57 k-points, spin-polarised): 13 min on 16 vCPUs (Intel Xeon)"}, {"method": "PBE", "program": "our DFT code", "values": {"volume": 22.64, "a": 15.163, "b": 7.661, "c": 13.251}, "minus_measured": {"volume": 0.21, "a": 0.097, "b": 0.071, "c": -0.09}, "volume_above_measured_percent": 0.9, "magnetic_order": "ferromagnetic, undecided", "vCPU_hours": 15, "longest_run": "Our DFT code, PBE single point (136 atoms, 30 k-points, spin-polarised): 8.8 min on 32 vCPUs (Intel Xeon)"}, {"method": "PBEsol", "program": "our DFT code", "values": {"volume": 21.43, "a": 14.918, "b": 7.509, "c": 13.006}, "minus_measured": {"volume": -1.0, "a": -0.148, "b": -0.081, "c": -0.335}, "volume_above_measured_percent": -4.5, "magnetic_order": "ferromagnetic, undecided", "vCPU_hours": 15, "longest_run": "Our DFT code, PBEsol single point with band energies (68 atoms, 72 k-points, bands at 45 k-points, spin-polarised): 5.6 min on 16 vCPUs (Intel Xeon)"}, {"method": "revPBE", "program": "our DFT code", "values": {"volume": 23.25, "a": 15.278, "b": 7.739, "c": 13.371}, "minus_measured": {"volume": 0.82, "a": 0.212, "b": 0.149, "c": 0.03}, "volume_above_measured_percent": 3.6, "magnetic_order": "ferromagnetic, undecided", "vCPU_hours": 13, "longest_run": "Our DFT code, revPBE relaxation (68 atoms, 45 k-points, spin-polarised, 8 steps): 5.9 min on 16 vCPUs (AMD EPYC)"}, {"method": "RPBE", "program": "our DFT code", "values": {"volume": 23.5, "a": 15.327, "b": 7.773, "c": 13.414}, "minus_measured": {"volume": 1.07, "a": 0.261, "b": 0.183, "c": 0.073}, "volume_above_measured_percent": 4.7, "magnetic_order": "ferromagnetic, undecided", "vCPU_hours": 14, "longest_run": "Our DFT code, RPBE single point (136 atoms, 16 k-points, spin-polarised, light settings): 6.1 min on 16 vCPUs (Intel Xeon)"}], "GGAs with dispersion forces": [{"method": "PBE+D3", "program": "our DFT code", "values": {"volume": 21.65, "a": 14.97, "b": 7.537, "c": 13.047}, "minus_measured": {"volume": -0.78, "a": -0.096, "b": -0.053, "c": -0.294}, "volume_above_measured_percent": -3.5, "magnetic_order": "ferromagnetic, undecided", "vCPU_hours": 17, "longest_run": "Our DFT code, PBE+D3 single point with band energies (68 atoms, 60 k-points, bands at 52 k-points, spin-polarised): 16 min on 16 vCPUs (Intel Xeon)"}, {"method": "revPBE+D3", "program": "our DFT code", "values": {"volume": 21.3, "a": 14.892, "b": 7.494, "c": 12.978}, "minus_measured": {"volume": -1.13, "a": -0.174, "b": -0.096, "c": -0.363}, "volume_above_measured_percent": -5.1, "magnetic_order": "antiferromagnetic", "vCPU_hours": 23, "longest_run": "Our DFT code, revPBE+D3 single point with band energies (136 atoms, 36 k-points, bands at 34 k-points, spin-polarised): 16 min on 32 vCPUs (Intel Xeon)"}], "meta-GGAs": [{"method": "r²SCAN", "program": "our DFT code", "values": {"volume": 22.78, "a": 15.109, "b": 7.679, "c": 13.352}, "minus_measured": {"volume": 0.35, "a": 0.043, "b": 0.089, "c": 0.011}, "volume_above_measured_percent": 1.5, "magnetic_order": "antiferromagnetic", "vCPU_hours": 19, "longest_run": "Our DFT code, r²SCAN single point with band energies (136 atoms, 18 k-points, bands at 34 k-points, spin-polarised): 14 min on 16 vCPUs (AMD EPYC)"}, {"method": "r²SCAN+D3", "program": "our DFT code", "values": {"volume": 22.31, "a": 15.02, "b": 7.618, "c": 13.259}, "minus_measured": {"volume": -0.12, "a": -0.046, "b": 0.028, "c": -0.082}, "volume_above_measured_percent": -0.5, "magnetic_order": "antiferromagnetic", "vCPU_hours": 24, "longest_run": "Our DFT code, r²SCAN+D3 relaxation (68 atoms, 45 k-points, spin-polarised, 10 steps): 17 min on 16 vCPUs (Intel Xeon)"}, {"method": "r²SCAN+D4", "program": "our DFT code", "values": {"volume": 22.5, "a": 15.055, "b": 7.643, "c": 13.296}, "minus_measured": {"volume": 0.07, "a": -0.011, "b": 0.053, "c": -0.045}, "volume_above_measured_percent": 0.3, "magnetic_order": "antiferromagnetic", "vCPU_hours": 32, "longest_run": "Our DFT code, r²SCAN+D4 single point with band energies (136 atoms, 18 k-points, bands at 34 k-points, spin-polarised): 35 min on 16 vCPUs (Intel Xeon)"}, {"method": "r²SCAN+rVV10", "program": "our DFT code", "values": {"volume": 22.39, "a": 15.037, "b": 7.627, "c": 13.276}, "minus_measured": {"volume": -0.04, "a": -0.029, "b": 0.037, "c": -0.065}, "volume_above_measured_percent": -0.2, "magnetic_order": "antiferromagnetic", "vCPU_hours": 20, "longest_run": "Our DFT code, r²SCAN+rVV10 single point with band energies (68 atoms, 45 k-points, bands at 40 k-points, spin-polarised): 5.5 min on 16 vCPUs (AMD EPYC)"}], "functionals with a Hubbard U": [{"method": "PBE+U", "program": "our DFT code", "values": {"volume": 22.92, "a": 15.114, "b": 7.692, "c": 13.408}, "minus_measured": {"volume": 0.49, "a": 0.048, "b": 0.102, "c": 0.067}, "volume_above_measured_percent": 2.2, "magnetic_order": "antiferromagnetic", "vCPU_hours": 17, "longest_run": "Our DFT code, PBE+U single point with band energies (68 atoms, 45 k-points, bands at 14 k-points, spin-polarised): 9.1 min on 16 vCPUs (Intel Xeon)"}], "hybrid functionals": [{"method": "B3LYP", "program": "our DFT code", "values": {"volume": 24.09, "a": 15.372, "b": 7.851, "c": 13.575}, "minus_measured": {"volume": 1.66, "a": 0.306, "b": 0.261, "c": 0.234}, "volume_above_measured_percent": 7.4, "magnetic_order": "antiferromagnetic", "vCPU_hours": 65, "longest_run": "Our DFT code, B3LYP single point (68 atoms, 2 k-points, spin-polarised): 27 min on 32 vCPUs (AMD EPYC)"}, {"method": "HSE06", "program": "our DFT code", "values": {"volume": 22.61, "a": 15.04, "b": 7.639, "c": 13.383}, "minus_measured": {"volume": 0.18, "a": -0.026, "b": 0.049, "c": 0.042}, "volume_above_measured_percent": 0.8, "magnetic_order": "antiferromagnetic", "vCPU_hours": 65, "longest_run": "Our DFT code, HSE06 single point (68 atoms, 2 k-points, spin-polarised): 40 min on 32 vCPUs (AMD EPYC)"}, {"method": "HSE06+D3", "program": "our DFT code", "values": {"volume": 21.4, "a": 14.798, "b": 7.482, "c": 13.141}, "minus_measured": {"volume": -1.03, "a": -0.268, "b": -0.108, "c": -0.2}, "volume_above_measured_percent": -4.6, "magnetic_order": "antiferromagnetic", "vCPU_hours": 69, "longest_run": "Our DFT code, HSE06+D3 single point (68 atoms, 2 k-points, spin-polarised): 33 min on 32 vCPUs (AMD EPYC)"}, {"method": "HSEsol", "program": "our DFT code", "values": {"volume": 21.85, "a": 14.889, "b": 7.539, "c": 13.238}, "minus_measured": {"volume": -0.58, "a": -0.177, "b": -0.051, "c": -0.103}, "volume_above_measured_percent": -2.6, "magnetic_order": "antiferromagnetic", "vCPU_hours": 525, "longest_run": "Our DFT code, HSEsol relaxation (68 atoms, 2 k-points, spin-polarised, 8 steps): 6.4 h on 32 vCPUs (Intel Xeon)"}, {"method": "PBE0", "program": "our DFT code", "values": {"volume": 22.63, "a": 15.049, "b": 7.64, "c": 13.384}, "minus_measured": {"volume": 0.2, "a": -0.017, "b": 0.05, "c": 0.043}, "volume_above_measured_percent": 0.9, "magnetic_order": "antiferromagnetic", "vCPU_hours": 66, "longest_run": "Our DFT code, PBE0 single point (68 atoms, 2 k-points, spin-polarised): 29 min on 32 vCPUs (AMD EPYC)"}, {"method": "r²SCAN0", "program": "our DFT code", "values": {"volume": 22.8, "a": 15.078, "b": 7.664, "c": 13.414}, "minus_measured": {"volume": 0.37, "a": 0.012, "b": 0.074, "c": 0.073}, "volume_above_measured_percent": 1.6, "magnetic_order": "antiferromagnetic", "vCPU_hours": 83, "longest_run": "Our DFT code, r²SCAN0 single point (68 atoms, 2 k-points, spin-polarised): 58 min on 32 vCPUs (Intel Xeon)"}, {"method": "r²SCANh", "program": "our DFT code", "values": {"volume": 22.8, "a": 15.086, "b": 7.67, "c": 13.402}, "minus_measured": {"volume": 0.37, "a": 0.02, "b": 0.08, "c": 0.061}, "volume_above_measured_percent": 1.6, "magnetic_order": "antiferromagnetic", "vCPU_hours": 58, "longest_run": "Our DFT code, r²SCAN single point with band energies (68 atoms, 45 k-points, bands at 40 k-points, spin-polarised): 27 min on 16 vCPUs (Intel Xeon)"}]}, "without_a_value": [{"methods": ["AM05 in VASP", "BEEF-vdW in VASP", "vdW-DF2 in VASP", "rev-vdW-DF2 in VASP", "optB86b-vdW in VASP", "optB88-vdW in VASP", "vdW-DF-cx in VASP", "vdW-DF3-opt2 in VASP", "rVV10 in VASP", "LAK in VASP", "PBEsol in VASP", "r²SCAN in VASP", "r²SCAN in ABINIT", "PBE in VASP", "revTPSS in VASP"], "why": "It gave no result. It was stopped before it finished."}, {"methods": ["SCAN in VASP"], "why": "Our set-up doesn't run it."}, {"methods": ["MS2 in VASP"], "why": "It gave no result. VASP ran short of memory."}, {"methods": ["r²SCAN-L in VASP"], "why": "Our set-up doesn't run it."}, {"methods": ["OFR2 in VASP"], "why": "Our set-up doesn't run it."}]}